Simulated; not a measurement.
{"formula": "Rb", "space_group": "Im-3m", "property": "Sommerfeld coefficient", "units": {"Sommerfeld coefficient": "mJ/(mol K²)"}, "notes": ["A measured coefficient includes the enhancement of the electrons' mass by phonons and by spin fluctuations.", "The measured volume is a single paper's, mostly at room temperature, and other papers' can differ from it by 1 or 2%.", "A value from a ground state's bands leaves out spin–orbit coupling.", "The starting structure is a measured one from the Crystallography Open Database, with 1 atom in the primitive cell.", "A method without structure_from relaxed the crystal itself. Its time sums all of its runs on this crystal, with any search of magnetic orders. A method with structure_from starts from that ground state, whose runs its time leaves out, and so does one with relaxed_again_from, which then relaxes the crystal by its own method. Runs on elements and free atoms, which many crystals share, are mostly left out too. Machines differ, so like runs' times can differ severalfold. K-points are counted before symmetry."], "measured": [{"quantity": "Sommerfeld coefficient", "value": 2.43, "conditions": "roughly, from the heat capacity", "source": "quoted on the web site physics.rutgers.edu"}], "calculated": {"the local density approximation": [{"method": "LDA's bands alone, averaged over about 0.1 eV", "program": "our DFT code", "values": {"Sommerfeld coefficient": 2.09}, "minus_measured": {"Sommerfeld coefficient": -0.34}, "volume_above_measured_percent": -11.9, "vCPU_hours": 0.01, "longest_run": "Our DFT code, LDA relaxation (1 atom, 10×10×10 k-mesh, 6 steps): 3 s on 4 vCPUs (AMD EPYC)"}], "GGAs": [{"method": "AM05's bands alone, averaged over about 0.1 eV", "program": "VASP 6.6.1", "values": {"Sommerfeld coefficient": 2.14}, "minus_measured": {"Sommerfeld coefficient": -0.29}, "volume_above_measured_percent": 3.6}, {"method": "BLYP's bands alone, averaged over about 0.1 eV", "program": "our DFT code", "values": {"Sommerfeld coefficient": 2.23}, "minus_measured": {"Sommerfeld coefficient": -0.2}, "volume_above_measured_percent": 7.7, "vCPU_hours": 0.013, "longest_run": "Our DFT code, BLYP relaxation (1 atom, 10×10×10 k-mesh, 5 steps): 5 s on 4 vCPUs (AMD EPYC)"}, {"method": "PBE's bands alone, averaged over about 0.1 eV", "program": "our DFT code", "values": {"Sommerfeld coefficient": 2.15}, "minus_measured": {"Sommerfeld coefficient": -0.28}, "volume_above_measured_percent": 3.3, "vCPU_hours": 0.011, "longest_run": "Our DFT code, PBE single point (1 atom, 5×5×5 k-mesh, spin-polarised): 3 s on 4 vCPUs (AMD EPYC)"}, {"method": "PBEsol's bands alone, averaged over about 0.1 eV", "program": "our DFT code", "values": {"Sommerfeld coefficient": 2.09}, "minus_measured": {"Sommerfeld coefficient": -0.34}, "volume_above_measured_percent": -2.1, "vCPU_hours": 0.016, "longest_run": "Our DFT code, PBEsol relaxation (1 atom, 10×10×10 k-mesh, spin-polarised, 6 steps): 8 s on 4 vCPUs (AMD EPYC)"}, {"method": "revPBE's bands alone, averaged over about 0.1 eV", "program": "our DFT code", "values": {"Sommerfeld coefficient": 2.19}, "minus_measured": {"Sommerfeld coefficient": -0.24}, "volume_above_measured_percent": 12.3, "vCPU_hours": 0.03, "longest_run": "Our DFT code, revPBE relaxation (1 atom, 10×10×10 k-mesh, spin-polarised, 6 steps): 12 s on 4 vCPUs (AMD EPYC)"}, {"method": "RPBE's bands alone, averaged over about 0.1 eV", "program": "our DFT code", "values": {"Sommerfeld coefficient": 2.2}, "minus_measured": {"Sommerfeld coefficient": -0.23}, "volume_above_measured_percent": 14.0, "vCPU_hours": 0.027, "longest_run": "Our DFT code, RPBE relaxation (1 atom, 10×10×10 k-mesh, spin-polarised, 6 steps): 9 s on 4 vCPUs (AMD EPYC)"}], "GGAs with dispersion forces": [{"method": "BEEF-vdW's bands alone, averaged over about 0.1 eV", "program": "VASP 6.6.1", "values": {"Sommerfeld coefficient": 2.17}, "minus_measured": {"Sommerfeld coefficient": -0.26}, "volume_above_measured_percent": 6.6}, {"method": "optB86b-vdW's bands alone, averaged over about 0.1 eV", "program": "VASP 6.6.1", "values": {"Sommerfeld coefficient": 2.12}, "minus_measured": {"Sommerfeld coefficient": -0.31}, "volume_above_measured_percent": -4.0}, {"method": "optB88-vdW's bands alone, averaged over about 0.1 eV", "program": "VASP 6.6.1", "values": {"Sommerfeld coefficient": 2.13}, "minus_measured": {"Sommerfeld coefficient": -0.3}, "volume_above_measured_percent": -5.8}, {"method": "PBE+D3's bands alone, averaged over about 0.1 eV", "program": "our DFT code", "values": {"Sommerfeld coefficient": 2.09}, "minus_measured": {"Sommerfeld coefficient": -0.34}, "volume_above_measured_percent": -3.0, "vCPU_hours": 0.017, "longest_run": "Our DFT code, PBE+D3 relaxation (1 atom, 14×14×14 k-mesh, 4 steps): 5 s on 4 vCPUs (AMD EPYC)"}, {"method": "rev-vdW-DF2's bands alone, averaged over about 0.1 eV", "program": "VASP 6.6.1", "values": {"Sommerfeld coefficient": 2.13}, "minus_measured": {"Sommerfeld coefficient": -0.3}, "volume_above_measured_percent": -3.3}, {"method": "revPBE+D3's bands alone, averaged over about 0.1 eV", "program": "our DFT code", "values": {"Sommerfeld coefficient": 2.11}, "minus_measured": {"Sommerfeld coefficient": -0.32}, "volume_above_measured_percent": 1.8, "vCPU_hours": 0.032, "longest_run": "Our DFT code, revPBE+D3 relaxation (1 atom, 10×10×10 k-mesh, spin-polarised, 5 steps): 13 s on 4 vCPUs (AMD EPYC)"}, {"method": "rVV10's bands alone, averaged over about 0.1 eV", "program": "VASP 6.6.1", "values": {"Sommerfeld coefficient": 2.12}, "minus_measured": {"Sommerfeld coefficient": -0.31}, "volume_above_measured_percent": -7.2}, {"method": "vdW-DF-cx's bands alone, averaged over about 0.1 eV", "program": "VASP 6.6.1", "values": {"Sommerfeld coefficient": 2.12}, "minus_measured": {"Sommerfeld coefficient": -0.31}, "volume_above_measured_percent": 0.8}, {"method": "vdW-DF2's bands alone, averaged over about 0.1 eV", "program": "VASP 6.6.1", "values": {"Sommerfeld coefficient": 2.2}, "minus_measured": {"Sommerfeld coefficient": -0.23}, "volume_above_measured_percent": -3.5}, {"method": "vdW-DF3-opt2's bands alone, averaged over about 0.1 eV", "program": "VASP 6.6.1", "values": {"Sommerfeld coefficient": 2.13}, "minus_measured": {"Sommerfeld coefficient": -0.3}, "volume_above_measured_percent": -5.0}], "meta-GGAs": [{"method": "LAK's bands alone, averaged over about 0.1 eV", "program": "VASP 6.6.1", "values": {"Sommerfeld coefficient": 1.92}, "minus_measured": {"Sommerfeld coefficient": -0.51}, "volume_above_measured_percent": 2.2}, {"method": "MS2's bands alone, averaged over about 0.1 eV", "program": "VASP 6.6.1", "values": {"Sommerfeld coefficient": 2.07}, "minus_measured": {"Sommerfeld coefficient": -0.36}, "volume_above_measured_percent": 1.7}, {"method": "revTPSS's bands alone, averaged over about 0.1 eV", "program": "VASP 6.6.1", "values": {"Sommerfeld coefficient": 2.16}, "minus_measured": {"Sommerfeld coefficient": -0.27}, "volume_above_measured_percent": 5.2}, {"method": "r²SCAN's bands alone, averaged over about 0.1 eV", "program": "our DFT code", "values": {"Sommerfeld coefficient": 1.98}, "minus_measured": {"Sommerfeld coefficient": -0.45}, "volume_above_measured_percent": 7.6, "vCPU_hours": 0.051, "longest_run": "Our DFT code, r²SCAN relaxation (1 atom, 10×10×10 k-mesh, spin-polarised, 4 steps): 19 s on 4 vCPUs (Intel Xeon)"}, {"method": "r²SCAN's bands alone, averaged over about 0.1 eV", "program": "VASP 6.6.1", "values": {"Sommerfeld coefficient": 1.98}, "minus_measured": {"Sommerfeld coefficient": -0.45}, "volume_above_measured_percent": 7.5}, {"method": "r²SCAN+D3's bands alone, averaged over about 0.1 eV", "program": "our DFT code", "values": {"Sommerfeld coefficient": 1.96}, "minus_measured": {"Sommerfeld coefficient": -0.47}, "volume_above_measured_percent": 4.4, "vCPU_hours": 0.044, "longest_run": "Our DFT code, r²SCAN+D3 relaxation (1 atom, 10×10×10 k-mesh, spin-polarised, 4 steps): 17 s on 4 vCPUs (AMD EPYC)"}, {"method": "r²SCAN+D4's bands alone, averaged over about 0.1 eV", "program": "our DFT code", "values": {"Sommerfeld coefficient": 1.97}, "minus_measured": {"Sommerfeld coefficient": -0.46}, "volume_above_measured_percent": 6.1, "vCPU_hours": 0.027, "longest_run": "Our DFT code, r²SCAN+D4 relaxation (1 atom, 10×10×10 k-mesh, spin-polarised, 2 steps): 8 s on 4 vCPUs (AMD EPYC)"}, {"method": "r²SCAN+rVV10's bands alone, averaged over about 0.1 eV", "program": "our DFT code", "values": {"Sommerfeld coefficient": 1.98}, "minus_measured": {"Sommerfeld coefficient": -0.45}, "volume_above_measured_percent": 4.0, "vCPU_hours": 0.066, "longest_run": "Our DFT code, r²SCAN+rVV10 relaxation (1 atom, 10×10×10 k-mesh, spin-polarised, 4 steps): 22 s on 4 vCPUs (AMD EPYC)"}]}, "without_a_value": [{"methods": ["SCAN in VASP"], "why": "Our set-up doesn't run it."}, {"methods": ["OFR2 in VASP"], "why": "Our set-up doesn't run it."}]}